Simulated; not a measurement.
{"formula": "Nb3Ir", "space_group": "Pm-3n", "property": "sound and Debye temperature", "units": {"Debye temperature": "K"}, "notes": ["The starting structure is a measured one from the Crystallography Open Database, with 8 atoms in the primitive cell.", "Each ground state has the lowest of a few collinear magnetic orders, which needn't be the real crystal's.", "A method without structure_from relaxed the crystal itself. Its time sums all of its runs on this crystal, with any search of magnetic orders. A method with structure_from starts from that ground state, whose runs its time leaves out, and so does one with relaxed_again_from, which then relaxes the crystal by its own method. Runs on elements and free atoms, which many crystals share, are mostly left out too. Machines differ, so like runs' times can differ severalfold. K-points are counted before symmetry."], "notes_on_several_methods": [{"methods": ["B3LYP, from the polycrystal's moduli", "PBE0, from the polycrystal's moduli", "r²SCAN0, from the polycrystal's moduli", "r²SCANh, from the polycrystal's moduli"], "note": "With unscreened exchange a metal's shear constants may be further off."}, {"methods": ["B3LYP, from the polycrystal's moduli", "HSE06+D3, from the polycrystal's moduli", "HSE06, from the polycrystal's moduli", "HSEsol, from the polycrystal's moduli", "PBE0, from the polycrystal's moduli", "r²SCAN0, from the polycrystal's moduli", "r²SCANh, from the polycrystal's moduli"], "note": "Those differ slightly, which adds to the error of any difference between the runs, and can by itself fail a check."}], "caution": "Some of these results are doubtful; see the notes after them.", "measured": [{"quantity": "Debye temperature", "value": 409, "conditions": "from the specific heat, on an as-cast sample", "source": "quoted by Flükiger, thesis, 1987"}], "calculated": {"the local density approximation": [{"method": "LDA, from the elastic constants", "program": "our DFT code", "structure_from": "LDA", "calculation": "Christoffel's equation for sound", "values": {"Debye temperature": 391}, "minus_measured": {"Debye temperature": -18}, "vCPU_hours": 0.38, "longest_run": "Our DFT code, LDA relaxation in a fixed cell for the elastic constants (8 atoms, 13×13×13 k-mesh, 4 steps): 68 s on 16 vCPUs (Intel Xeon)"}], "GGAs": [{"method": "AM05, from the elastic constants", "program": "VASP 6.6.1", "structure_from": "AM05", "calculation": "Christoffel's equation for sound", "values": {"Debye temperature": 396}, "minus_measured": {"Debye temperature": -13}}, {"method": "BLYP, from the elastic constants", "program": "our DFT code", "structure_from": "BLYP", "calculation": "Christoffel's equation for sound", "values": {"Debye temperature": 355}, "minus_measured": {"Debye temperature": -54}, "vCPU_hours": 0.23, "longest_run": "Our DFT code, BLYP relaxation in a fixed cell for the elastic constants (8 atoms, 13×13×13 k-mesh, 4 steps): 28 s on 16 vCPUs (AMD EPYC)"}, {"method": "PBE, from the elastic constants", "program": "our DFT code", "structure_from": "PBE", "calculation": "Christoffel's equation for sound", "values": {"Debye temperature": 384}, "minus_measured": {"Debye temperature": -25}, "vCPU_hours": 0.32, "longest_run": "Our DFT code, PBE relaxation in a fixed cell for the elastic constants (8 atoms, 13×13×13 k-mesh, 4 steps): 39 s on 16 vCPUs (Intel Xeon)"}, {"method": "PBEsol, from the elastic constants", "program": "our DFT code", "structure_from": "PBEsol", "calculation": "Christoffel's equation for sound", "values": {"Debye temperature": 392}, "minus_measured": {"Debye temperature": -17}, "vCPU_hours": 0.33, "longest_run": "Our DFT code, PBEsol relaxation in a fixed cell for the elastic constants (8 atoms, 13×13×13 k-mesh, 4 steps): 43 s on 16 vCPUs (Intel Xeon)"}, {"method": "revPBE, from the elastic constants", "program": "our DFT code", "structure_from": "revPBE", "calculation": "Christoffel's equation for sound", "values": {"Debye temperature": 382}, "minus_measured": {"Debye temperature": -27}, "vCPU_hours": 0.23, "longest_run": "Our DFT code, revPBE relaxation in a fixed cell for the elastic constants (8 atoms, 13×13×13 k-mesh, 4 steps): 29 s on 16 vCPUs (AMD EPYC)"}, {"method": "RPBE, from the elastic constants", "program": "our DFT code", "structure_from": "RPBE", "calculation": "Christoffel's equation for sound", "values": {"Debye temperature": 381}, "minus_measured": {"Debye temperature": -28}, "vCPU_hours": 0.26, "longest_run": "Our DFT code, RPBE relaxation in a fixed cell for the elastic constants (8 atoms, 13×13×13 k-mesh, 4 steps): 38 s on 16 vCPUs (Intel Xeon)"}], "GGAs with dispersion forces": [{"method": "BEEF-vdW, from the elastic constants", "program": "VASP 6.6.1", "structure_from": "BEEF-vdW", "calculation": "Christoffel's equation for sound", "values": {"Debye temperature": 384}, "minus_measured": {"Debye temperature": -25}}, {"method": "optB86b-vdW, from the elastic constants", "program": "VASP 6.6.1", "structure_from": "optB86b-vdW", "calculation": "Christoffel's equation for sound", "values": {"Debye temperature": 386}, "minus_measured": {"Debye temperature": -23}}, {"method": "optB88-vdW, from the elastic constants", "program": "VASP 6.6.1", "structure_from": "optB88-vdW", "calculation": "Christoffel's equation for sound", "values": {"Debye temperature": 375}, "minus_measured": {"Debye temperature": -34}}, {"method": "PBE+D3, from the elastic constants", "program": "our DFT code", "structure_from": "PBE+D3", "calculation": "Christoffel's equation for sound", "values": {"Debye temperature": 396}, "minus_measured": {"Debye temperature": -13}, "vCPU_hours": 0.15, "longest_run": "Our DFT code, PBE+D3 relaxation in a fixed cell for the elastic constants (8 atoms, 13×13×13 k-mesh, 4 steps): 21 s on 16 vCPUs (AMD EPYC)"}, {"method": "rev-vdW-DF2, from the elastic constants", "program": "VASP 6.6.1", "structure_from": "rev-vdW-DF2", "calculation": "Christoffel's equation for sound", "values": {"Debye temperature": 384}, "minus_measured": {"Debye temperature": -25}}, {"method": "revPBE+D3, from the elastic constants", "program": "our DFT code", "structure_from": "revPBE+D3", "calculation": "Christoffel's equation for sound", "values": {"Debye temperature": 405}, "minus_measured": {"Debye temperature": -4}, "vCPU_hours": 0.18, "longest_run": "Our DFT code, revPBE+D3 relaxation in a fixed cell for the elastic constants (8 atoms, 13×13×13 k-mesh, 4 steps): 28 s on 16 vCPUs (AMD EPYC)"}, {"method": "rVV10, from the elastic constants", "program": "VASP 6.6.1", "structure_from": "rVV10", "calculation": "Christoffel's equation for sound", "values": {"Debye temperature": 382}, "minus_measured": {"Debye temperature": -27}}, {"method": "vdW-DF-cx, from the elastic constants", "program": "VASP 6.6.1", "structure_from": "vdW-DF-cx", "calculation": "Christoffel's equation for sound", "values": {"Debye temperature": 390}, "minus_measured": {"Debye temperature": -19}}, {"method": "vdW-DF2, from the elastic constants", "program": "VASP 6.6.1", "structure_from": "vdW-DF2", "calculation": "Christoffel's equation for sound", "values": {"Debye temperature": 355}, "minus_measured": {"Debye temperature": -54}}, {"method": "vdW-DF3-opt2, from the elastic constants", "program": "VASP 6.6.1", "structure_from": "vdW-DF3-opt2", "calculation": "Christoffel's equation for sound", "values": {"Debye temperature": 385}, "minus_measured": {"Debye temperature": -24}}], "meta-GGAs": [{"method": "LAK, from the elastic constants", "program": "VASP 6.6.1", "structure_from": "LAK", "calculation": "Christoffel's equation for sound", "values": {"Debye temperature": 398}, "minus_measured": {"Debye temperature": -11}}, {"method": "MS2, from the elastic constants", "program": "VASP 6.6.1", "structure_from": "MS2", "calculation": "Christoffel's equation for sound", "values": {"Debye temperature": 397}, "minus_measured": {"Debye temperature": -12}}, {"method": "revTPSS, from the elastic constants", "program": "VASP 6.6.1", "structure_from": "revTPSS", "calculation": "Christoffel's equation for sound", "values": {"Debye temperature": 398}, "minus_measured": {"Debye temperature": -11}}, {"method": "r²SCAN+D3, from the elastic constants", "program": "our DFT code", "structure_from": "r²SCAN+D3", "calculation": "Christoffel's equation for sound", "values": {"Debye temperature": 403}, "minus_measured": {"Debye temperature": -6}, "vCPU_hours": 0.52, "longest_run": "Our DFT code, r²SCAN+D3 relaxation in a fixed cell for the elastic constants (8 atoms, 13×13×13 k-mesh, 4 steps): 83 s on 16 vCPUs (Intel Xeon)"}, {"method": "r²SCAN+D4, from the elastic constants", "program": "our DFT code", "structure_from": "r²SCAN+D4", "calculation": "Christoffel's equation for sound", "values": {"Debye temperature": 400}, "minus_measured": {"Debye temperature": -9}, "vCPU_hours": 0.46, "longest_run": "Our DFT code, r²SCAN+D4 relaxation in a fixed cell for the elastic constants (8 atoms, 13×13×13 k-mesh, 4 steps): 52 s on 16 vCPUs (AMD EPYC)"}, {"method": "r²SCAN+rVV10, from the elastic constants", "program": "our DFT code", "structure_from": "r²SCAN+rVV10", "calculation": "Christoffel's equation for sound", "values": {"Debye temperature": 402}, "minus_measured": {"Debye temperature": -7}, "vCPU_hours": 0.45, "longest_run": "Our DFT code, r²SCAN+rVV10 relaxation in a fixed cell for the elastic constants (8 atoms, 13×13×13 k-mesh, 4 steps): 55 s on 16 vCPUs (AMD EPYC)"}, {"method": "r²SCAN, from the elastic constants", "program": "our DFT code", "structure_from": "r²SCAN", "calculation": "Christoffel's equation for sound", "values": {"Debye temperature": 398}, "minus_measured": {"Debye temperature": -11}, "vCPU_hours": 0.37, "longest_run": "Our DFT code, r²SCAN relaxation in a fixed cell for the elastic constants (8 atoms, 13×13×13 k-mesh, 4 steps): 49 s on 16 vCPUs (AMD EPYC)"}, {"method": "r²SCAN, from the elastic constants", "program": "VASP 6.6.1", "structure_from": "r²SCAN", "calculation": "Christoffel's equation for sound", "values": {"Debye temperature": 397}, "minus_measured": {"Debye temperature": -12}}, {"method": "SCAN, from the elastic constants", "program": "VASP 6.6.1", "structure_from": "SCAN", "calculation": "Christoffel's equation for sound", "values": {"Debye temperature": 398}, "minus_measured": {"Debye temperature": -11}}], "hybrid functionals": [{"method": "B3LYP, from the polycrystal's moduli", "program": "our DFT code", "structure_from": "B3LYP", "calculation": "small strains in a hybrid", "notes": ["Our DFT code strained the relaxed crystal in B3LYP. Its stresses are corrected for a coarse k-mesh by runs of r²SCAN."], "caution": "Some of these results are doubtful; see the notes after them.", "values": {"Debye temperature": 403}, "minus_measured": {"Debye temperature": -6}, "vCPU_hours": 2.6, "longest_run": "Our DFT code, B3LYP relaxation in a fixed cell for the elastic constants (8 atoms, 5×5×5 k-mesh, 3 steps): 3.6 min on 16 vCPUs (Intel Xeon)", "notes_on_the_results": {"notes": ["With 128 k-points on the coarse mesh in place of 125, the bulk and shear moduli are 224 and 108 GPa, and single strains' stiffnesses move by up to 3%."]}}, {"method": "HSE06+D3, from the polycrystal's moduli", "program": "our DFT code", "structure_from": "HSE06+D3", "calculation": "small strains in HSE06", "notes": ["Our DFT code strained the relaxed crystal in HSE06+D3. Its stresses are corrected for a coarse k-mesh by runs of r²SCAN+rVV10."], "caution": "Some of these results are doubtful; see the notes after them.", "values": {"Debye temperature": 437}, "minus_measured": {"Debye temperature": 28}, "vCPU_hours": 1.9, "longest_run": "Our DFT code, HSE06+D3 relaxation in a fixed cell for the elastic constants (8 atoms, 5×5×5 k-mesh, 3 steps): 85 s on 16 vCPUs (AMD EPYC)", "notes_on_the_results": {"notes": ["With 128 k-points on the coarse mesh in place of 125, the bulk and shear moduli are 265 and 133 GPa, and single strains' stiffnesses move by up to 1%."]}}, {"method": "HSE06, from the polycrystal's moduli", "program": "our DFT code", "structure_from": "HSE06", "calculation": "small strains in HSE06", "notes": ["Our DFT code strained the relaxed crystal in HSE06. Its stresses are corrected for a coarse k-mesh by runs of r²SCAN."], "caution": "Some of these results are doubtful; see the notes after them.", "values": {"Debye temperature": 422}, "minus_measured": {"Debye temperature": 13}, "vCPU_hours": 2.8, "longest_run": "Our DFT code, HSE06 relaxation in a fixed cell for the elastic constants (8 atoms, 5×5×5 k-mesh, 3 steps): 3.6 min on 16 vCPUs (Intel Xeon)", "notes_on_the_results": {"notes": ["With 128 k-points on the coarse mesh in place of 125, the bulk and shear moduli are 244 and 122 GPa, and single strains' stiffnesses move by up to 2%."]}}, {"method": "HSEsol, from the polycrystal's moduli", "program": "our DFT code", "structure_from": "HSEsol", "calculation": "small strains in a hybrid", "notes": ["Our DFT code strained the relaxed crystal in HSEsol. Its stresses are corrected for a coarse k-mesh by runs of r²SCAN."], "caution": "Some of these results are doubtful; see the notes after them.", "values": {"Debye temperature": 427}, "minus_measured": {"Debye temperature": 18}, "vCPU_hours": 2.0, "longest_run": "Our DFT code, HSEsol relaxation in a fixed cell for the elastic constants (8 atoms, 5×5×5 k-mesh, 4 steps): 2.1 min on 16 vCPUs (AMD EPYC)", "notes_on_the_results": {"notes": ["With 128 k-points on the coarse mesh in place of 125, the bulk and shear moduli are 255 and 126 GPa, and single strains' stiffnesses move by up to 2%."]}}, {"method": "PBE0, from the polycrystal's moduli", "program": "our DFT code", "structure_from": "PBE0", "calculation": "small strains in a hybrid", "notes": ["Our DFT code strained the relaxed crystal in PBE0. Its stresses are corrected for a coarse k-mesh by runs of r²SCAN."], "caution": "Some of these results are doubtful; see the notes after them.", "values": {"Debye temperature": 434}, "minus_measured": {"Debye temperature": 25}, "vCPU_hours": 2.5, "longest_run": "Our DFT code, PBE0 relaxation in a fixed cell for the elastic constants (8 atoms, 5×5×5 k-mesh, 3 steps): 2.6 min on 16 vCPUs (Intel Xeon)", "notes_on_the_results": {"notes": ["With 128 k-points on the coarse mesh in place of 125, the bulk and shear moduli are 246 and 127 GPa, and single strains' stiffnesses move by up to 3%."]}}, {"method": "r²SCAN0, from the polycrystal's moduli", "program": "our DFT code", "structure_from": "r²SCAN0", "calculation": "small strains in a hybrid", "magnetic_order_of_its_ground_state": "ferromagnetic, too faint to trust", "caution": "Some of these results are doubtful; see the notes after them.", "values": {"Debye temperature": 428}, "minus_measured": {"Debye temperature": 19}, "vCPU_hours": 5.8, "longest_run": "Our DFT code, r²SCAN0 relaxation in a fixed cell for the elastic constants (8 atoms, 54 k-points, spin-polarised, 3 steps): 8.5 min on 16 vCPUs (Intel Xeon)", "notes_on_the_results": {"notes": ["Our DFT code strained the relaxed crystal in r²SCAN0. Its largest moment is 0.03 μB. Its stresses are corrected for a coarse k-mesh by runs of r²SCAN.", "With 125 k-points on the coarse mesh in place of 54, the bulk and shear moduli are 253 and 133 GPa, and single strains' stiffnesses move by up to 10%."]}}, {"method": "r²SCANh, from the polycrystal's moduli", "program": "our DFT code", "structure_from": "r²SCANh", "calculation": "small strains in a hybrid", "notes": ["Our DFT code strained the relaxed crystal in r²SCANh. Its stresses are corrected for a coarse k-mesh by runs of r²SCAN."], "caution": "Some of these results are doubtful; see the notes after them.", "values": {"Debye temperature": 418}, "minus_measured": {"Debye temperature": 9}, "vCPU_hours": 3.0, "longest_run": "Our DFT code, r²SCANh relaxation in a fixed cell for the elastic constants (8 atoms, 5×5×5 k-mesh, 3 steps): 5.0 min on 16 vCPUs (Intel Xeon)", "notes_on_the_results": {"notes": ["With 128 k-points on the coarse mesh in place of 125, the bulk and shear moduli are 240 and 119 GPa, and single strains' stiffnesses move by up to 3%."]}}]}, "without_a_value": [{"methods": ["Christoffel's equation for sound, on OFR2 in VASP"], "why": "Our set-up doesn't run it: It has no ground state to start from. The electrons did not reach self-consistency."}], "notes_on_the_results": {"notes_on_several_methods": [{"methods": ["B3LYP, from the polycrystal's moduli", "HSE06+D3, from the polycrystal's moduli", "HSE06, from the polycrystal's moduli", "HSEsol, from the polycrystal's moduli", "PBE0, from the polycrystal's moduli", "r²SCAN0, from the polycrystal's moduli", "r²SCANh, from the polycrystal's moduli"], "note": "r²SCAN has next to no gap there, so that correction is rough."}]}}